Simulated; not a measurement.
{"formula": "RuO2", "space_group": "P4_2/mnm", "property": "magnetic order and moments", "units": {}, "notes": ["The measured volume is a single paper's, mostly at room temperature, and other papers' can differ from it by 1 or 2%.", "The starting structure is a measured one from the Crystallography Open Database, with 6 atoms in the primitive cell.", "Each ground state has the lowest of a few collinear magnetic orders, which needn't be the real crystal's.", "A method without structure_from relaxed the crystal itself. Its time sums all of its runs on this crystal, with any search of magnetic orders. A method with structure_from starts from that ground state, whose runs its time leaves out, and so does one with relaxed_again_from, which then relaxes the crystal by its own method. Runs on elements and free atoms, which many crystals share, are mostly left out too. Machines differ, so like runs' times can differ severalfold. K-points are counted before symmetry."], "notes_on_several_methods": [{"methods": ["LAK, among collinear orders", "r²SCAN+D3, among collinear orders", "r²SCAN+D4, among collinear orders", "r²SCAN+rVV10, among collinear orders", "r²SCAN, among collinear orders", "SCAN, among collinear orders"], "note": "The ground state's runs didn't search the filling of the open d or f shell, so a state of lower energy, perhaps with a gap, may have been missed."}], "measured": [{"quantity": "magnetic order", "value": "none", "conditions": "down to 1.5 K, by neutron diffraction and muon spectroscopy, on single crystals and a powder", "source": "Keßler et al., arXiv:2405.10820, 2024"}], "calculated": {"the local density approximation": [{"method": "LDA, among collinear orders", "program": "our DFT code", "values": {"magnetic order": "none"}, "volume_above_measured_percent": -4.0, "vCPU_hours": 0.14, "longest_run": "Our DFT code, LDA single point (12 atoms, 150 k-points, spin-polarised, light settings): 27 s on 4 vCPUs (Intel Xeon)"}], "GGAs": [{"method": "AM05, among collinear orders", "program": "VASP 6.6.1", "values": {"magnetic order": "none"}, "volume_above_measured_percent": -1.6}, {"method": "BLYP, among collinear orders", "program": "our DFT code", "values": {"magnetic order": "none"}, "volume_above_measured_percent": 5.4, "vCPU_hours": 0.16, "longest_run": "Our DFT code, BLYP single point (12 atoms, 160 k-points, spin-polarised, light settings): 24 s on 4 vCPUs (Intel Xeon)"}, {"method": "PBE, among collinear orders", "program": "VASP 6.6.1", "values": {"magnetic order": "none"}, "volume_above_measured_percent": 1.9}, {"method": "PBE, among collinear orders", "program": "our DFT code", "values": {"magnetic order": "none"}, "volume_above_measured_percent": 1.8, "vCPU_hours": 0.17, "longest_run": "Our DFT code, PBE single point (12 atoms, 160 k-points, spin-polarised, light settings): 30 s on 4 vCPUs (Intel Xeon)"}, {"method": "PBEsol, among collinear orders", "program": "our DFT code", "values": {"magnetic order": "none"}, "volume_above_measured_percent": -1.7, "vCPU_hours": 0.15, "longest_run": "Our DFT code, PBEsol relaxation (6 atoms, 1,408 k-points, 4 steps): 20 s on 4 vCPUs (Intel Xeon)"}, {"method": "PBEsol, among collinear orders", "program": "VASP 6.6.1", "values": {"magnetic order": "none"}, "volume_above_measured_percent": -1.5}, {"method": "revPBE, among collinear orders", "program": "our DFT code", "values": {"magnetic order": "none"}, "volume_above_measured_percent": 3.4, "vCPU_hours": 0.18, "longest_run": "Our DFT code, revPBE single point (12 atoms, 150 k-points, spin-polarised, light settings): 38 s on 4 vCPUs (Intel Xeon)"}, {"method": "RPBE, among collinear orders", "program": "our DFT code", "values": {"magnetic order": "none"}, "volume_above_measured_percent": 4.0, "vCPU_hours": 0.16, "longest_run": "Our DFT code, RPBE single point (12 atoms, 150 k-points, spin-polarised, light settings): 44 s on 4 vCPUs (Intel Xeon)"}], "GGAs with dispersion forces": [{"method": "BEEF-vdW, among collinear orders", "program": "VASP 6.6.1", "values": {"magnetic order": "none"}, "volume_above_measured_percent": 3.4}, {"method": "optB86b-vdW, among collinear orders", "program": "VASP 6.6.1", "values": {"magnetic order": "none"}, "volume_above_measured_percent": 0.2}, {"method": "optB88-vdW, among collinear orders", "program": "VASP 6.6.1", "values": {"magnetic order": "none"}, "volume_above_measured_percent": 1.5}, {"method": "PBE+D3, among collinear orders", "program": "our DFT code", "values": {"magnetic order": "none"}, "volume_above_measured_percent": 0.4, "vCPU_hours": 0.17, "longest_run": "Our DFT code, PBE+D3 single point (12 atoms, 150 k-points, spin-polarised, light settings): 35 s on 4 vCPUs (Intel Xeon)"}, {"method": "rev-vdW-DF2, among collinear orders", "program": "VASP 6.6.1", "values": {"magnetic order": "none"}, "volume_above_measured_percent": 0.4}, {"method": "revPBE+D3, among collinear orders", "program": "our DFT code", "values": {"magnetic order": "none"}, "volume_above_measured_percent": 0.6, "vCPU_hours": 0.19, "longest_run": "Our DFT code, revPBE+D3 single point (12 atoms, 150 k-points, spin-polarised, light settings): 33 s on 4 vCPUs (Intel Xeon)"}, {"method": "rVV10, among collinear orders", "program": "VASP 6.6.1", "values": {"magnetic order": "none"}, "volume_above_measured_percent": 4.0}, {"method": "vdW-DF-cx, among collinear orders", "program": "VASP 6.6.1", "values": {"magnetic order": "none"}, "volume_above_measured_percent": -0.8}, {"method": "vdW-DF2, among collinear orders", "program": "VASP 6.6.1", "values": {"magnetic order": "none"}, "volume_above_measured_percent": 8.3}, {"method": "vdW-DF3-opt2, among collinear orders", "program": "VASP 6.6.1", "values": {"magnetic order": "none"}, "volume_above_measured_percent": 0.0}], "meta-GGAs": [{"method": "LAK, among collinear orders", "program": "VASP 6.6.1", "caution": "Some of these results are doubtful; see the notes after them.", "values": {"magnetic order": "antiferromagnetic"}, "volume_above_measured_percent": 4.4, "notes_on_the_results": {"notes": ["By our own fit to the orders' energies, the Ru–Ru pairs at 3.15 Å favour opposed spins, yet this order has them parallel. So a non-collinear order, which this search leaves out, may be lower."]}}, {"method": "MS2, among collinear orders", "program": "VASP 6.6.1", "values": {"magnetic order": "none"}, "volume_above_measured_percent": -0.5}, {"method": "revTPSS, among collinear orders", "program": "VASP 6.6.1", "values": {"magnetic order": "none"}, "volume_above_measured_percent": 0.3}, {"method": "r²SCAN+D3, among collinear orders", "program": "our DFT code", "values": {"magnetic order": "antiferromagnetic"}, "volume_above_measured_percent": -0.3, "vCPU_hours": 0.63, "longest_run": "Our DFT code, r²SCAN+D3 single point (12 atoms, 160 k-points, spin-polarised, light settings): 58 s on 4 vCPUs (AMD EPYC)"}, {"method": "r²SCAN+D4, among collinear orders", "program": "our DFT code", "values": {"magnetic order": "antiferromagnetic"}, "volume_above_measured_percent": -0.2, "vCPU_hours": 0.67, "longest_run": "Our DFT code, r²SCAN+D4 single point (6 atoms, 1,408 k-points, spin-polarised): 87 s on 4 vCPUs (Intel Xeon)"}, {"method": "r²SCAN+rVV10, among collinear orders", "program": "our DFT code", "values": {"magnetic order": "antiferromagnetic"}, "volume_above_measured_percent": -0.4, "vCPU_hours": 0.88, "longest_run": "Our DFT code, r²SCAN+rVV10 single point (12 atoms, 160 k-points, spin-polarised, light settings): 2.2 min on 4 vCPUs (Intel Xeon)"}, {"method": "r²SCAN, among collinear orders", "program": "our DFT code", "values": {"magnetic order": "antiferromagnetic"}, "volume_above_measured_percent": 0.3, "vCPU_hours": 0.7, "longest_run": "Our DFT code, r²SCAN single point (12 atoms, 160 k-points, spin-polarised, light settings): 2.2 min on 4 vCPUs (Intel Xeon)"}, {"method": "r²SCAN, among collinear orders", "program": "VASP 6.6.1", "values": {"magnetic order": "antiferromagnetic"}, "volume_above_measured_percent": 0.4}, {"method": "r²SCAN, among collinear orders", "program": "ABINIT 10.8.3", "values": {"magnetic order": "antiferromagnetic"}, "volume_above_measured_percent": 0.3}, {"method": "SCAN, among collinear orders", "program": "VASP 6.6.1", "values": {"magnetic order": "antiferromagnetic"}, "volume_above_measured_percent": 0.1}], "hybrid functionals": [{"method": "B3LYP, among a few collinear orders from r²SCAN's search", "program": "our DFT code", "qualified_as": {"magnetic order": "its energy against the other sort of order wasn't established"}, "values": {"magnetic order": "antiferromagnetic"}, "volume_above_measured_percent": 3.1, "vCPU_hours": 19, "longest_run": "Our DFT code, B3LYP single point (6 atoms, 250 k-points, spin-polarised): 18 min on 16 vCPUs (AMD EPYC)"}, {"method": "HSE06+D3, among a few collinear orders from r²SCAN's search", "program": "our DFT code", "qualified_as": {"magnetic order": "its energy against the other sort of order wasn't established"}, "values": {"magnetic order": "antiferromagnetic"}, "volume_above_measured_percent": -1.5, "vCPU_hours": 12, "longest_run": "Our DFT code, HSE06 single point with band energies (6 atoms, 250 k-points, bands at 8 k-points, spin-polarised): 4.7 min on 16 vCPUs (Intel Xeon)"}, {"method": "HSE06, among a few collinear orders from r²SCAN's search", "program": "our DFT code", "qualified_as": {"magnetic order": "its energy against the other sort of order wasn't established"}, "values": {"magnetic order": "antiferromagnetic"}, "volume_above_measured_percent": -0.1, "vCPU_hours": 15, "longest_run": "Our DFT code, HSE06 single point with band energies (6 atoms, 250 k-points, bands at 9 k-points, spin-polarised): 11 min on 16 vCPUs (AMD EPYC)"}, {"method": "HSE06, among a few collinear orders from r²SCAN's search", "program": "VASP 6.6.1", "qualified_as": {"magnetic order": "its energy against the other sort of order wasn't established"}, "values": {"magnetic order": "antiferromagnetic"}, "volume_above_measured_percent": -0.1}, {"method": "HSEsol, among a few collinear orders from r²SCAN's search", "program": "our DFT code", "qualified_as": {"magnetic order": "its energy against the other sort of order wasn't established"}, "values": {"magnetic order": "antiferromagnetic"}, "volume_above_measured_percent": -2.3, "vCPU_hours": 16, "longest_run": "Our DFT code, HSEsol single point with band energies (6 atoms, 250 k-points, bands at 8 k-points, spin-polarised): 8.9 min on 16 vCPUs (Intel Xeon)"}, {"method": "PBE0, among a few collinear orders from r²SCAN's search", "program": "our DFT code", "qualified_as": {"magnetic order": "its energy against the other sort of order wasn't established"}, "values": {"magnetic order": "antiferromagnetic"}, "volume_above_measured_percent": -0.1, "vCPU_hours": 12, "longest_run": "Our DFT code, PBE0 single point (6 atoms, 250 k-points, spin-polarised): 5.6 min on 16 vCPUs (Intel Xeon)"}, {"method": "r²SCAN0, among a few collinear orders from r²SCAN's search", "program": "our DFT code", "qualified_as": {"magnetic order": "its energy against the other sort of order wasn't established"}, "values": {"magnetic order": "antiferromagnetic"}, "volume_above_measured_percent": -0.9, "vCPU_hours": 10, "longest_run": "Our DFT code, r²SCAN0 single point (6 atoms, 250 k-points, spin-polarised): 6.2 min on 16 vCPUs (Intel Xeon)"}, {"method": "r²SCANh, among a few collinear orders from r²SCAN's search", "program": "our DFT code", "qualified_as": {"magnetic order": "its energy against the other sort of order wasn't established"}, "values": {"magnetic order": "antiferromagnetic"}, "volume_above_measured_percent": 0.3, "vCPU_hours": 9.9, "longest_run": "Our DFT code, r²SCANh relaxation (6 atoms, 250 k-points, spin-polarised, 3 steps): 5.1 min on 16 vCPUs (Intel Xeon)"}]}, "without_a_value": [{"methods": ["r²SCAN-L in VASP"], "why": "Our set-up doesn't run it."}, {"methods": ["OFR2 in VASP"], "why": "Our set-up doesn't run it."}]}